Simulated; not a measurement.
{"formula": "CdS", "space_group": "P6_3mc", "property": "formation and cohesive energy", "units": {"formation energy": "eV per atom", "cohesive energy": "eV per atom"}, "notes": ["A measured enthalpy of formation is usually for about 298 K, and from the elements in their standard states. It includes zero-point motion and the heat that the compound and its elements take up from 0 K, which a calculated formation energy leaves out.", "The measured volume is a single paper's, mostly at room temperature, and other papers' can differ from it by 1 or 2%.", "The starting structure is a measured one from the Crystallography Open Database, with 4 atoms in the primitive cell.", "A method without structure_from relaxed the crystal itself. Its time sums all of its runs on this crystal, with any search of magnetic orders. A method with structure_from starts from that ground state, whose runs its time leaves out, and so does one with relaxed_again_from, which then relaxes the crystal by its own method. Runs on elements and free atoms, which many crystals share, are mostly left out too. Machines differ, so like runs' times can differ severalfold. K-points are counted before symmetry."], "measured": [{"quantity": "enthalpy of formation", "value": -0.771, "conditions": "give or take 0.021, at 298 K, by oxide melt solution calorimetry, taken here to be of the form with space group P6_3mc", "source": "Deore and Navrotsky, American Mineralogist, 2006"}, {"quantity": "cohesive energy", "value": 2.79, "conditions": "as an enthalpy, which we made from the first enthalpy of formation above and the elements' measured enthalpies of atomisation at 298 K", "source": "for the elements, Cox et al., CODATA Key Values for Thermodynamics, 1989", "remark": "Vibrations, and the free atoms' spin–orbit coupling, usually put such a value below the cohesive energy that is calculated without them, most of all with light or with heavy elements."}], "calculated": {"learned potentials": [{"method": "MACE-MPA-0 (a learned potential that was trained on PBE), at its own relaxed structure and not DFT's", "program": "UPET 0.3.1; MACE 0.3.16; ASE 3.30", "values": {"formation energy": -0.642}, "minus_measured": {"formation energy": 0.129}, "vCPU_hours": 0.35, "longest_run": "The learned potentials MACE-MPA-0, PET-MAD, PET-OMat and PET-OMATPES, relaxation in each (32 atoms): 1.9 min on 4 vCPUs (AMD EPYC)", "time_is_shared_with": ["PET-MAD", "PET-OMATPES", "PET-OMat"]}, {"method": "PET-MAD (a learned potential that was trained on r²SCAN), at its own relaxed structure and not DFT's", "program": "UPET 0.3.1; MACE 0.3.16; ASE 3.30", "values": {"formation energy": -0.804}, "minus_measured": {"formation energy": -0.033}, "vCPU_hours": 0.35, "longest_run": "The learned potentials MACE-MPA-0, PET-MAD, PET-OMat and PET-OMATPES, relaxation in each (32 atoms): 1.9 min on 4 vCPUs (AMD EPYC)", "time_is_shared_with": ["PET-OMATPES", "PET-OMat", "MACE-MPA-0"]}, {"method": "PET-OMat (a learned potential that was trained on PBE), at its own relaxed structure and not DFT's", "program": "UPET 0.3.1; MACE 0.3.16; ASE 3.30", "values": {"formation energy": -0.635}, "minus_measured": {"formation energy": 0.136}, "vCPU_hours": 0.35, "longest_run": "The learned potentials MACE-MPA-0, PET-MAD, PET-OMat and PET-OMATPES, relaxation in each (32 atoms): 1.9 min on 4 vCPUs (AMD EPYC)", "time_is_shared_with": ["PET-MAD", "PET-OMATPES", "MACE-MPA-0"]}, {"method": "PET-OMATPES (a learned potential that was trained on r²SCAN), at its own relaxed structure and not DFT's", "program": "UPET 0.3.1; MACE 0.3.16; ASE 3.30", "values": {"formation energy": -0.785}, "minus_measured": {"formation energy": -0.014}, "vCPU_hours": 0.35, "longest_run": "The learned potentials MACE-MPA-0, PET-MAD, PET-OMat and PET-OMATPES, relaxation in each (32 atoms): 1.9 min on 4 vCPUs (AMD EPYC)", "time_is_shared_with": ["PET-MAD", "PET-OMat", "MACE-MPA-0"]}], "the local density approximation": [{"method": "LDA", "program": "our DFT code", "notes": ["Its PAW files were made for PBE, and in tests two programs' LDA formation energies typically differed by 0.01 eV per atom, and by 0.02 in oxides."], "values": {"formation energy": -0.634}, "minus_measured": {"formation energy": 0.137}, "volume_above_measured_percent": -5.0, "vCPU_hours": 0.022, "longest_run": "Our DFT code, LDA relaxation (4 atoms, 144 k-points, 5 steps): 5 s on 4 vCPUs (Intel Xeon)"}], "GGAs": [{"method": "BLYP", "program": "our DFT code", "values": {"formation energy": -0.71}, "minus_measured": {"formation energy": 0.061}, "volume_above_measured_percent": 9.6, "vCPU_hours": 0.036, "longest_run": "Our DFT code, BLYP relaxation (4 atoms, 144 k-points, 5 steps): 7 s on 4 vCPUs (Intel Xeon)"}, {"method": "PBE", "program": "VASP 6.6.1", "values": {"formation energy": -0.655}, "minus_measured": {"formation energy": 0.116}, "volume_above_measured_percent": 3.5}, {"method": "PBE", "program": "our DFT code", "values": {"formation energy": -0.66}, "minus_measured": {"formation energy": 0.111}, "volume_above_measured_percent": 3.7, "vCPU_hours": 0.039, "longest_run": "Our DFT code, PBE single point with band energies (4 atoms, 144 k-points, bands at 64 k-points): 11 s on 4 vCPUs (Intel Xeon)"}, {"method": "PBEsol", "program": "our DFT code", "values": {"formation energy": -0.637}, "minus_measured": {"formation energy": 0.134}, "volume_above_measured_percent": -1.6, "vCPU_hours": 0.026, "longest_run": "Our DFT code, PBEsol relaxation (4 atoms, 144 k-points, 4 steps): 9 s on 4 vCPUs (Intel Xeon)"}, {"method": "PBEsol", "program": "VASP 6.6.1", "values": {"formation energy": -0.633}, "minus_measured": {"formation energy": 0.138}, "volume_above_measured_percent": -1.7}, {"method": "revPBE", "program": "our DFT code", "values": {"formation energy": -0.639}, "minus_measured": {"formation energy": 0.132}, "volume_above_measured_percent": 6.7, "vCPU_hours": 0.022, "longest_run": "Our DFT code, revPBE relaxation (4 atoms, 144 k-points, 4 steps): 7 s on 4 vCPUs (Intel Xeon)"}, {"method": "RPBE", "program": "our DFT code", "values": {"formation energy": -0.645}, "minus_measured": {"formation energy": 0.126}, "volume_above_measured_percent": 7.9, "vCPU_hours": 0.026, "longest_run": "Our DFT code, RPBE relaxation (4 atoms, 144 k-points, 4 steps): 7 s on 4 vCPUs (Intel Xeon)"}], "GGAs with dispersion forces": [{"method": "BEEF-vdW", "program": "VASP 6.6.1", "values": {"formation energy": -0.669}, "minus_measured": {"formation energy": 0.102}, "volume_above_measured_percent": 5.8}, {"method": "optB86b-vdW", "program": "VASP 6.6.1", "values": {"formation energy": -0.648}, "minus_measured": {"formation energy": 0.123}, "volume_above_measured_percent": 0.8}, {"method": "optB88-vdW", "program": "VASP 6.6.1", "values": {"formation energy": -0.684}, "minus_measured": {"formation energy": 0.087}, "volume_above_measured_percent": 2.5}, {"method": "PBE+D3", "program": "our DFT code", "values": {"formation energy": -0.641}, "minus_measured": {"formation energy": 0.13}, "volume_above_measured_percent": -0.2, "vCPU_hours": 0.038, "longest_run": "Our DFT code, PBE+D3 single point with band energies (4 atoms, 144 k-points, bands at 64 k-points): 9 s on 4 vCPUs (Intel Xeon)"}, {"method": "rev-vdW-DF2", "program": "VASP 6.6.1", "values": {"formation energy": -0.655}, "minus_measured": {"formation energy": 0.116}, "volume_above_measured_percent": 1.2}, {"method": "revPBE+D3", "program": "our DFT code", "values": {"formation energy": -0.62}, "minus_measured": {"formation energy": 0.151}, "volume_above_measured_percent": -1.0, "vCPU_hours": 0.024, "longest_run": "Our DFT code, revPBE+D3 relaxation (4 atoms, 144 k-points, 5 steps): 6 s on 4 vCPUs (Intel Xeon)"}, {"method": "rVV10", "program": "VASP 6.6.1", "values": {"formation energy": -0.663}, "minus_measured": {"formation energy": 0.108}, "volume_above_measured_percent": 4.1}, {"method": "vdW-DF-cx", "program": "VASP 6.6.1", "values": {"formation energy": -0.625}, "minus_measured": {"formation energy": 0.146}, "volume_above_measured_percent": -0.7}, {"method": "vdW-DF2", "program": "VASP 6.6.1", "values": {"formation energy": -0.707}, "minus_measured": {"formation energy": 0.064}, "volume_above_measured_percent": 11.3}, {"method": "vdW-DF3-opt2", "program": "VASP 6.6.1", "values": {"formation energy": -0.651}, "minus_measured": {"formation energy": 0.12}, "volume_above_measured_percent": 0.5}, {"method": "BEEF-vdW, with its ensemble's spread", "program": "VASP 6.6.1", "relaxed_again_from": "r²SCAN+rVV10", "uncertainty_of_the_calculation": {"formation energy": 0.09}, "values": {"formation energy": -0.669}, "minus_measured": {"formation energy": 0.102}}], "meta-GGAs": [{"method": "LAK", "program": "VASP 6.6.1", "values": {"formation energy": -0.932}, "minus_measured": {"formation energy": -0.161}, "volume_above_measured_percent": 5.5}, {"method": "MS2", "program": "VASP 6.6.1", "values": {"formation energy": -0.643}, "minus_measured": {"formation energy": 0.128}, "volume_above_measured_percent": 0.5}, {"method": "OFR2", "program": "VASP 6.6.1", "notes": ["In our tests this functional took one or more elements, which it isn't run on, to energies that seem too low by over 0.1 eV per atom. A compound could do the same."], "values": {"formation energy": -0.713}, "minus_measured": {"formation energy": 0.058}, "volume_above_measured_percent": -0.9}, {"method": "revTPSS", "program": "VASP 6.6.1", "notes": ["In our tests this functional took one or more elements, which it isn't run on, to energies that seem too low by over 0.1 eV per atom. A compound could do the same."], "values": {"formation energy": -0.584}, "minus_measured": {"formation energy": 0.187}, "volume_above_measured_percent": 2.1}, {"method": "r²SCAN", "program": "our DFT code", "values": {"formation energy": -0.81, "cohesive energy": 2.82}, "minus_measured": {"formation energy": -0.039, "cohesive energy": 0.03}, "volume_above_measured_percent": 1.1, "vCPU_hours": 0.034, "longest_run": "Our DFT code, r²SCAN single point (4 atoms, 144 k-points, spin-polarised): 11 s on 4 vCPUs (Intel Xeon)"}, {"method": "r²SCAN", "program": "VASP 6.6.1", "values": {"formation energy": -0.813, "cohesive energy": 2.81}, "minus_measured": {"formation energy": -0.042, "cohesive energy": 0.02}, "volume_above_measured_percent": 0.9}, {"method": "r²SCAN", "program": "ABINIT 10.8.3", "values": {"formation energy": -0.813}, "minus_measured": {"formation energy": -0.042}, "volume_above_measured_percent": 1.3}, {"method": "r²SCAN+D3", "program": "our DFT code", "values": {"formation energy": -0.797}, "minus_measured": {"formation energy": -0.026}, "volume_above_measured_percent": -0.4, "vCPU_hours": 0.044, "longest_run": "Our DFT code, r²SCAN+D3 single point with band energies (4 atoms, 144 k-points, bands at 64 k-points): 13 s on 4 vCPUs (Intel Xeon)"}, {"method": "r²SCAN+D4", "program": "our DFT code", "values": {"formation energy": -0.808}, "minus_measured": {"formation energy": -0.037}, "volume_above_measured_percent": 0.0, "vCPU_hours": 0.036, "longest_run": "Our DFT code, r²SCAN+D4 single point (4 atoms, 144 k-points, spin-polarised): 10 s on 4 vCPUs (Intel Xeon)"}, {"method": "r²SCAN+rVV10", "program": "our DFT code", "values": {"formation energy": -0.786, "cohesive energy": 2.99}, "minus_measured": {"formation energy": -0.015, "cohesive energy": 0.2}, "volume_above_measured_percent": -0.3, "vCPU_hours": 0.061, "longest_run": "Our DFT code, r²SCAN+rVV10 single point (4 atoms, 144 k-points, spin-polarised): 17 s on 4 vCPUs (Intel Xeon)"}, {"method": "r²SCAN-L", "program": "VASP 6.6.1", "notes": ["In our tests this functional took one or more elements, which it isn't run on, to energies that seem too low by over 0.1 eV per atom. A compound could do the same."], "values": {"formation energy": -0.783}, "minus_measured": {"formation energy": -0.012}, "volume_above_measured_percent": 1.7}, {"method": "SCAN", "program": "VASP 6.6.1", "values": {"formation energy": -0.785}, "minus_measured": {"formation energy": -0.014}, "volume_above_measured_percent": 0.1}], "hybrid functionals": [{"method": "B3LYP", "program": "our DFT code", "values": {"formation energy": -0.83}, "minus_measured": {"formation energy": -0.059}, "volume_above_measured_percent": 6.0, "vCPU_hours": 0.64, "longest_run": "Our DFT code, B3LYP relaxation (4 atoms, 75 k-points, 4 steps): 2.1 min on 16 vCPUs (Intel Xeon)"}, {"method": "HSE06", "program": "our DFT code", "values": {"formation energy": -0.776}, "minus_measured": {"formation energy": -0.005}, "volume_above_measured_percent": 1.6, "vCPU_hours": 0.31, "longest_run": "Our DFT code, HSE06 relaxation (4 atoms, 75 k-points, 3 steps): 37 s on 16 vCPUs (Intel Xeon)"}, {"method": "HSE06", "program": "VASP 6.6.1", "values": {"formation energy": -0.771}, "minus_measured": {"formation energy": 0.0}, "volume_above_measured_percent": 1.5}, {"method": "HSE06+D3", "program": "our DFT code", "values": {"formation energy": -0.744}, "minus_measured": {"formation energy": 0.027}, "volume_above_measured_percent": -2.4, "vCPU_hours": 0.43, "longest_run": "Our DFT code, HSE06+D3 relaxation (4 atoms, 75 k-points, 4 steps): 47 s on 16 vCPUs (Intel Xeon)"}, {"method": "HSEsol", "program": "our DFT code", "values": {"formation energy": -0.76}, "minus_measured": {"formation energy": 0.011}, "volume_above_measured_percent": -2.0, "vCPU_hours": 0.67, "longest_run": "Our DFT code, HSEsol relaxation (4 atoms, 75 k-points, 4 steps): 2.0 min on 16 vCPUs (Intel Xeon)"}, {"method": "PBE0", "program": "our DFT code", "values": {"formation energy": -0.787}, "minus_measured": {"formation energy": -0.016}, "volume_above_measured_percent": 1.3, "vCPU_hours": 0.3, "longest_run": "Our DFT code, PBE0 single point (4 atoms, 144 k-points): 39 s on 16 vCPUs (Intel Xeon)"}, {"method": "r²SCAN0", "program": "our DFT code", "values": {"formation energy": -0.89}, "minus_measured": {"formation energy": -0.119}, "volume_above_measured_percent": 0.0, "vCPU_hours": 0.18, "longest_run": "Our DFT code, r²SCAN0 relaxation (4 atoms, 75 k-points, 3 steps): 22 s on 16 vCPUs (Intel Xeon)"}, {"method": "r²SCANh", "program": "our DFT code", "values": {"formation energy": -0.844}, "minus_measured": {"formation energy": -0.073}, "volume_above_measured_percent": 0.7, "vCPU_hours": 0.37, "longest_run": "Our DFT code, r²SCANh single point (4 atoms, 144 k-points): 40 s on 16 vCPUs (Intel Xeon)"}], "the RPA": [{"method": "RPA", "program": "VASP 6.6.1", "structure_from": "r²SCAN+rVV10", "uncertainty_of_the_calculation": {"formation energy": 0.03, "cohesive energy": 0.07}, "notes": ["The RPA's orbitals, r²SCAN's and not PBEsol's, were chosen here partly because they matched measured energies and volumes slightly better, in tests that may have included this crystal."], "values": {"formation energy": -0.78, "cohesive energy": 2.66}, "minus_measured": {"formation energy": -0.01, "cohesive energy": -0.13}}], "quantum Monte Carlo and coupled clusters": [{"method": "AFQMC", "program": "Our DFT code; VASP 6.6.1", "structure_from": "r²SCAN+rVV10", "uncertainty_of_the_calculation": {"cohesive energy": 0.11}, "notes": ["Our DFT code calculated the energy by auxiliary-field quantum Monte Carlo (AFQMC) for the structure that r²SCAN+rVV10 relaxed, in a supercell of 12 atoms at one k-point, with a basis made from PBEsol's orbitals. VASP carried it to the infinite crystal by the random-phase approximation (RPA) on Hartree–Fock orbitals."], "values": {"cohesive energy": 2.87}, "minus_measured": {"cohesive energy": 0.08}}, {"method": "diffusion Monte Carlo", "program": "QMCPACK 4.4.0; Quantum ESPRESSO 7.5", "structure_from": "r²SCAN+rVV10", "uncertainty_of_the_calculation": {"cohesive energy": 0.08}, "values": {"cohesive energy": 2.74}, "minus_measured": {"cohesive energy": -0.05}}]}, "without_a_value": [{"methods": ["AM05 in VASP"], "why": "It ran, and gave no value of this that we count. Its report says: Elemental S couldn't be calculated in AM05, so there is no formation energy."}]}